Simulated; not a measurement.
{"formula": "Mn3Si", "space_group": "Fm-3m", "property": "Sommerfeld coefficient", "units": {"Sommerfeld coefficient": "mJ/(mol K²)"}, "notes": ["A measured coefficient includes the enhancement of the electrons' mass by phonons and by spin fluctuations.", "The measured volume is a single paper's, mostly at room temperature, and other papers' can differ from it by 1 or 2%.", "A value from a ground state's bands leaves out spin–orbit coupling.", "The starting structure is a measured one from the Crystallography Open Database, with 4 atoms in the primitive cell.", "Each ground state has the lowest of a few collinear magnetic orders, which needn't be the real crystal's.", "A method without structure_from relaxed the crystal itself. Its time sums all of its runs on this crystal, with any search of magnetic orders. A method with structure_from starts from that ground state, whose runs its time leaves out, and so does one with relaxed_again_from, which then relaxes the crystal by its own method. Runs on elements and free atoms, which many crystals share, are mostly left out too. Machines differ, so like runs' times can differ severalfold. K-points are counted before symmetry."], "measured": [{"quantity": "Sommerfeld coefficient", "value": 69, "conditions": "roughly, at low temperatures, from the heat capacity, on a polycrystal", "source": "Pfleiderer et al., arXiv:cond-mat/0111048, 2001"}], "calculated": {"the local density approximation": [{"method": "LDA's bands alone, averaged over about 0.1 eV", "program": "our DFT code", "qualified_as": {"Sommerfeld coefficient": "in its own antiferromagnetic order"}, "values": {"Sommerfeld coefficient": 12.1}, "minus_measured": {"Sommerfeld coefficient": -56.9}, "volume_above_measured_percent": -11.6, "magnetic_order": "antiferromagnetic", "vCPU_hours": 0.34, "longest_run": "Our DFT code, LDA single point (8 atoms, 432 k-points, spin-polarised, light settings): 23 s on 4 vCPUs (Intel Xeon)"}], "GGAs": [{"method": "AM05's bands alone, averaged over about 0.1 eV", "program": "VASP 6.6.1", "qualified_as": {"Sommerfeld coefficient": "in its own antiferromagnetic order"}, "values": {"Sommerfeld coefficient": 11.0}, "minus_measured": {"Sommerfeld coefficient": -58.0}, "volume_above_measured_percent": -9.2, "magnetic_order": "antiferromagnetic"}, {"method": "BLYP's bands alone, averaged over about 0.1 eV", "program": "our DFT code", "qualified_as": {"Sommerfeld coefficient": "in its own ferrimagnetic order"}, "values": {"Sommerfeld coefficient": 5.92}, "minus_measured": {"Sommerfeld coefficient": -63.08}, "volume_above_measured_percent": -0.2, "magnetic_order": "ferrimagnetic", "vCPU_hours": 0.6, "longest_run": "Our DFT code, BLYP single point (8 atoms, 432 k-points, spin-polarised, light settings): 55 s on 4 vCPUs (AMD EPYC)"}, {"method": "PBE's bands alone, averaged over about 0.1 eV", "program": "VASP 6.6.1", "qualified_as": {"Sommerfeld coefficient": "in its own ferrimagnetic order"}, "values": {"Sommerfeld coefficient": 6.42}, "minus_measured": {"Sommerfeld coefficient": -62.58}, "volume_above_measured_percent": -4.0, "magnetic_order": "ferrimagnetic, undecided"}, {"method": "PBE's bands alone, averaged over about 0.1 eV", "program": "our DFT code", "qualified_as": {"Sommerfeld coefficient": "in its own ferrimagnetic order"}, "values": {"Sommerfeld coefficient": 6.42}, "minus_measured": {"Sommerfeld coefficient": -62.58}, "volume_above_measured_percent": -4.1, "magnetic_order": "ferrimagnetic, undecided", "vCPU_hours": 0.62, "longest_run": "Our DFT code, PBE single point (8 atoms, 432 k-points, spin-polarised, light settings): 40 s on 4 vCPUs (AMD EPYC)"}, {"method": "PBEsol's bands alone, averaged over about 0.1 eV", "program": "our DFT code", "qualified_as": {"Sommerfeld coefficient": "in its own antiferromagnetic order"}, "values": {"Sommerfeld coefficient": 10.5}, "minus_measured": {"Sommerfeld coefficient": -58.5}, "volume_above_measured_percent": -8.8, "magnetic_order": "antiferromagnetic", "vCPU_hours": 0.36, "longest_run": "Our DFT code, PBEsol single point (4 atoms, 864 k-points, spin-polarised, light settings): 49 s on 4 vCPUs (Intel Xeon)"}, {"method": "PBEsol's bands alone, averaged over about 0.1 eV", "program": "VASP 6.6.1", "qualified_as": {"Sommerfeld coefficient": "in its own antiferromagnetic order"}, "values": {"Sommerfeld coefficient": 10.5}, "minus_measured": {"Sommerfeld coefficient": -58.5}, "volume_above_measured_percent": -8.7, "magnetic_order": "antiferromagnetic"}, {"method": "revPBE's bands alone, averaged over about 0.1 eV", "program": "our DFT code", "qualified_as": {"Sommerfeld coefficient": "in its own ferrimagnetic order"}, "values": {"Sommerfeld coefficient": 5.38}, "minus_measured": {"Sommerfeld coefficient": -63.62}, "volume_above_measured_percent": -2.3, "magnetic_order": "ferrimagnetic", "vCPU_hours": 0.86, "longest_run": "Our DFT code, revPBE single point (16 atoms, 1,728 k-points, spin-polarised): 41 s on 16 vCPUs (AMD EPYC)"}, {"method": "RPBE's bands alone, averaged over about 0.1 eV", "program": "our DFT code", "qualified_as": {"Sommerfeld coefficient": "in its own ferrimagnetic order"}, "values": {"Sommerfeld coefficient": 5.22}, "minus_measured": {"Sommerfeld coefficient": -63.78}, "volume_above_measured_percent": -1.6, "magnetic_order": "ferrimagnetic", "vCPU_hours": 0.63, "longest_run": "Our DFT code, RPBE single point (4 atoms, 9×9×9 k-mesh, spin-polarised, light settings): 61 s on 4 vCPUs (Intel Xeon)"}], "GGAs with dispersion forces": [{"method": "BEEF-vdW's bands alone, averaged over about 0.1 eV", "program": "VASP 6.6.1", "qualified_as": {"Sommerfeld coefficient": "in its own ferrimagnetic order"}, "values": {"Sommerfeld coefficient": 5.12}, "minus_measured": {"Sommerfeld coefficient": -63.88}, "volume_above_measured_percent": -3.1, "magnetic_order": "ferrimagnetic"}, {"method": "optB86b-vdW's bands alone, averaged over about 0.1 eV", "program": "VASP 6.6.1", "qualified_as": {"Sommerfeld coefficient": "in its own antiferromagnetic order"}, "values": {"Sommerfeld coefficient": 10.1}, "minus_measured": {"Sommerfeld coefficient": -58.9}, "volume_above_measured_percent": -6.9, "magnetic_order": "antiferromagnetic"}, {"method": "optB88-vdW's bands alone, averaged over about 0.1 eV", "program": "VASP 6.6.1", "qualified_as": {"Sommerfeld coefficient": "in its own antiferromagnetic order"}, "values": {"Sommerfeld coefficient": 7.63}, "minus_measured": {"Sommerfeld coefficient": -61.37}, "volume_above_measured_percent": -5.2, "magnetic_order": "antiferromagnetic, undecided"}, {"method": "PBE+D3's bands alone, averaged over about 0.1 eV", "program": "our DFT code", "qualified_as": {"Sommerfeld coefficient": "in its own antiferromagnetic order"}, "values": {"Sommerfeld coefficient": 9.89}, "minus_measured": {"Sommerfeld coefficient": -59.11}, "volume_above_measured_percent": -7.9, "magnetic_order": "antiferromagnetic", "vCPU_hours": 0.32, "longest_run": "Our DFT code, PBE+D3 single point (4 atoms, 9×9×9 k-mesh, spin-polarised, light settings): 49 s on 4 vCPUs (Intel Xeon)"}, {"method": "rev-vdW-DF2's bands alone, averaged over about 0.1 eV", "program": "VASP 6.6.1", "qualified_as": {"Sommerfeld coefficient": "in its own antiferromagnetic order"}, "values": {"Sommerfeld coefficient": 10.3}, "minus_measured": {"Sommerfeld coefficient": -58.7}, "volume_above_measured_percent": -6.8, "magnetic_order": "antiferromagnetic"}, {"method": "revPBE+D3's bands alone, averaged over about 0.1 eV", "program": "our DFT code", "qualified_as": {"Sommerfeld coefficient": "in its own antiferromagnetic order"}, "values": {"Sommerfeld coefficient": 9.69}, "minus_measured": {"Sommerfeld coefficient": -59.31}, "volume_above_measured_percent": -8.7, "magnetic_order": "antiferromagnetic", "vCPU_hours": 0.28, "longest_run": "Our DFT code, revPBE+D3 single point (4 atoms, 864 k-points, spin-polarised, light settings): 19 s on 4 vCPUs (AMD EPYC)"}, {"method": "rVV10's bands alone, averaged over about 0.1 eV", "program": "VASP 6.6.1", "qualified_as": {"Sommerfeld coefficient": "in its own antiferromagnetic order"}, "values": {"Sommerfeld coefficient": 10.0}, "minus_measured": {"Sommerfeld coefficient": -59.0}, "volume_above_measured_percent": -4.5, "magnetic_order": "antiferromagnetic"}, {"method": "vdW-DF-cx's bands alone, averaged over about 0.1 eV", "program": "VASP 6.6.1", "qualified_as": {"Sommerfeld coefficient": "in its own antiferromagnetic order"}, "values": {"Sommerfeld coefficient": 10.3}, "minus_measured": {"Sommerfeld coefficient": -58.7}, "volume_above_measured_percent": -8.0, "magnetic_order": "antiferromagnetic"}, {"method": "vdW-DF3-opt2's bands alone, averaged over about 0.1 eV", "program": "VASP 6.6.1", "qualified_as": {"Sommerfeld coefficient": "in its own antiferromagnetic order"}, "values": {"Sommerfeld coefficient": 10.3}, "minus_measured": {"Sommerfeld coefficient": -58.7}, "volume_above_measured_percent": -7.2, "magnetic_order": "antiferromagnetic"}], "meta-GGAs": [{"method": "LAK's bands alone, averaged over about 0.1 eV", "program": "VASP 6.6.1", "qualified_as": {"Sommerfeld coefficient": "in its own antiferromagnetic order"}, "values": {"Sommerfeld coefficient": 6.54}, "minus_measured": {"Sommerfeld coefficient": -62.46}, "volume_above_measured_percent": 18.7, "magnetic_order": "antiferromagnetic", "notes_on_the_results": {"notes": ["Its relaxed structure has space group I4mm."]}}, {"method": "MS2's bands alone, averaged over about 0.1 eV", "program": "VASP 6.6.1", "qualified_as": {"Sommerfeld coefficient": "in its own ferromagnetic order"}, "values": {"Sommerfeld coefficient": 4.01}, "minus_measured": {"Sommerfeld coefficient": -64.99}, "volume_above_measured_percent": -7.4, "magnetic_order": "ferromagnetic"}, {"method": "OFR2's bands alone, averaged over about 0.1 eV", "program": "VASP 6.6.1", "qualified_as": {"Sommerfeld coefficient": "in its own ferrimagnetic order"}, "values": {"Sommerfeld coefficient": 4.95}, "minus_measured": {"Sommerfeld coefficient": -64.05}, "volume_above_measured_percent": -6.8, "magnetic_order": "ferrimagnetic, undecided"}, {"method": "revTPSS's bands alone, averaged over about 0.1 eV", "program": "VASP 6.6.1", "qualified_as": {"Sommerfeld coefficient": "in its own ferrimagnetic order"}, "values": {"Sommerfeld coefficient": 5.15}, "minus_measured": {"Sommerfeld coefficient": -63.85}, "volume_above_measured_percent": -6.8, "magnetic_order": "ferrimagnetic, undecided"}, {"method": "r²SCAN's bands alone, averaged over about 0.1 eV", "program": "our DFT code", "qualified_as": {"Sommerfeld coefficient": "in its own ferrimagnetic order"}, "values": {"Sommerfeld coefficient": 4.94}, "minus_measured": {"Sommerfeld coefficient": -64.06}, "volume_above_measured_percent": -4.0, "magnetic_order": "ferrimagnetic", "vCPU_hours": 0.77, "longest_run": "Our DFT code, r²SCAN single point (8 atoms, 512 k-points, spin-polarised, light settings): 97 s on 4 vCPUs (AMD EPYC)"}, {"method": "r²SCAN's bands alone, averaged over about 0.1 eV", "program": "VASP 6.6.1", "qualified_as": {"Sommerfeld coefficient": "in its own ferrimagnetic order"}, "values": {"Sommerfeld coefficient": 4.98}, "minus_measured": {"Sommerfeld coefficient": -64.02}, "volume_above_measured_percent": -3.9, "magnetic_order": "ferrimagnetic"}, {"method": "r²SCAN's bands alone, averaged over about 0.1 eV", "program": "ABINIT 10.8.3", "qualified_as": {"Sommerfeld coefficient": "in its own ferrimagnetic order"}, "values": {"Sommerfeld coefficient": 5.0}, "minus_measured": {"Sommerfeld coefficient": -64.0}, "volume_above_measured_percent": -3.6, "magnetic_order": "ferrimagnetic"}, {"method": "r²SCAN+D3's bands alone, averaged over about 0.1 eV", "program": "our DFT code", "qualified_as": {"Sommerfeld coefficient": "in its own ferrimagnetic order"}, "values": {"Sommerfeld coefficient": 4.75}, "minus_measured": {"Sommerfeld coefficient": -64.25}, "volume_above_measured_percent": -5.3, "magnetic_order": "ferrimagnetic", "vCPU_hours": 0.48, "longest_run": "Our DFT code, r²SCAN+D3 single point (8 atoms, 512 k-points, spin-polarised, light settings): 1.8 min on 4 vCPUs (AMD EPYC)"}, {"method": "r²SCAN+D4's bands alone, averaged over about 0.1 eV", "program": "our DFT code", "qualified_as": {"Sommerfeld coefficient": "in its own ferrimagnetic order"}, "values": {"Sommerfeld coefficient": 4.82}, "minus_measured": {"Sommerfeld coefficient": -64.18}, "volume_above_measured_percent": -4.9, "magnetic_order": "ferrimagnetic", "vCPU_hours": 0.59, "longest_run": "Our DFT code, r²SCAN+D4 single point (8 atoms, 512 k-points, spin-polarised, light settings): 2.6 min on 4 vCPUs (AMD EPYC)"}, {"method": "r²SCAN+rVV10's bands alone, averaged over about 0.1 eV", "program": "our DFT code", "qualified_as": {"Sommerfeld coefficient": "in its own ferrimagnetic order"}, "values": {"Sommerfeld coefficient": 4.81}, "minus_measured": {"Sommerfeld coefficient": -64.19}, "volume_above_measured_percent": -4.8, "magnetic_order": "ferrimagnetic", "vCPU_hours": 0.49, "longest_run": "Our DFT code, r²SCAN+rVV10 single point (8 atoms, 512 k-points, spin-polarised, light settings): 68 s on 4 vCPUs (AMD EPYC)"}, {"method": "SCAN's bands alone, averaged over about 0.1 eV", "program": "VASP 6.6.1", "qualified_as": {"Sommerfeld coefficient": "in its own ferrimagnetic order"}, "values": {"Sommerfeld coefficient": 4.68}, "minus_measured": {"Sommerfeld coefficient": -64.32}, "volume_above_measured_percent": -5.1, "magnetic_order": "ferrimagnetic"}]}, "without_a_value": [{"methods": ["vdW-DF2 in VASP"], "why": "It gave no result. The structure did not settle into a minimum."}, {"methods": ["PBE+U in our DFT code"], "why": "Our set-up doesn't run it: PBE+U's Hubbard U and elements' energies were fitted to oxides, and don't hold in an alloy."}, {"methods": ["r²SCAN-L in VASP"], "why": "Our set-up doesn't run it."}]}